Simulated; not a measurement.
{"formula": "Be3Al2Si6O18", "space_group": "P6/mcc", "property": "heat capacity and entropy", "units": {"heat capacity": "J/(K·mol of atoms)"}, "notes": ["A measured heat capacity is at constant pressure, and so tends to lie above one at constant volume. It also includes any share of the spins and of the conduction electrons.", "The starting structure is a measured one from the Crystallography Open Database, with 58 atoms in the primitive cell.", "A method without structure_from relaxed the crystal itself. Its time sums all of its runs on this crystal, with any search of magnetic orders. A method with structure_from starts from that ground state, whose runs its time leaves out, and so does one with relaxed_again_from, which then relaxes the crystal by its own method. Runs on elements and free atoms, which many crystals share, are mostly left out too. Machines differ, so like runs' times can differ severalfold. K-points are counted before symmetry."], "measured": [{"quantity": "heat capacity", "value": 14.41, "conditions": "at 298 K", "source": "quoted by Pilati et al., American Mineralogist, 1997"}], "calculated": {"learned potentials": [{"method": "PET-MAD, quasi-harmonic to first order, at constant pressure, on a structure that the potential relaxed and DFT didn't, at 300 K", "program": "the learned potential PET-MAD", "relaxed_again_from": "r²SCAN", "calculation": "quasi-harmonic phonons in a learned potential", "values": {"heat capacity": 15.1}, "minus_measured": {"heat capacity": 0.7}, "vCPU_hours": 3.6, "longest_run": "The learned potential PET-MAD, relaxation, and quasi-harmonic phonons in supercells (58-atom unit cell): 13 min on 16 vCPUs (AMD EPYC)"}, {"method": "PET-OMAD, quasi-harmonic to first order, at constant pressure, on a structure that the potential relaxed and DFT didn't, at 300 K", "program": "the learned potential PET-OMAD", "relaxed_again_from": "r²SCAN", "calculation": "quasi-harmonic phonons in a learned potential", "values": {"heat capacity": 15.3}, "minus_measured": {"heat capacity": 0.9}, "vCPU_hours": 3.2, "longest_run": "The learned potential PET-OMAD, relaxation, and quasi-harmonic phonons in supercells (58-atom unit cell): 12 min on 16 vCPUs (AMD EPYC)"}, {"method": "PET-OMat, quasi-harmonic to first order, at constant pressure, on a structure that the potential relaxed and DFT didn't, at 300 K", "program": "the learned potential PET-OMat", "relaxed_again_from": "r²SCAN", "calculation": "quasi-harmonic phonons in a learned potential", "values": {"heat capacity": 15.2}, "minus_measured": {"heat capacity": 0.8}, "vCPU_hours": 1.8, "longest_run": "The learned potential PET-OMat, relaxation, and quasi-harmonic phonons in supercells (58-atom unit cell): 6.8 min on 16 vCPUs (Intel Xeon)"}], "GGAs": [{"method": "PBEsol, quasi-harmonic to first order, at constant pressure, with the electrons' part, if any, at 300 K, on the crystal relaxed again in that", "program": "The DFT code; the learned potential PET-OMAD; the learned potential PET-MAD; the learned potential PET-OMat", "relaxed_again_from": "r²SCAN", "calculation": "quasi-harmonic phonons", "notes": ["Learned potentials only chose its wavevectors and screened its stability."], "values": {"heat capacity": 15.2}, "minus_measured": {"heat capacity": 0.8}, "vCPU_hours": 12, "longest_run": "PBEsol single point (116 atoms, 12 k-points): 65 s on 16 vCPUs (AMD EPYC)"}], "meta-GGAs": [{"method": "r²SCAN, quasi-harmonic to first order, at constant pressure, with the electrons' part, if any, at 300 K", "program": "The DFT code; the learned potential PET-OMAD; the learned potential PET-MAD; the learned potential PET-OMat", "structure_from": "r²SCAN", "calculation": "quasi-harmonic phonons", "notes": ["Learned potentials only chose its wavevectors and screened its stability."], "values": {"heat capacity": 14.8}, "minus_measured": {"heat capacity": 0.4}, "vCPU_hours": 17, "longest_run": "r²SCAN single point (116 atoms, 12 k-points): 1.9 min on 16 vCPUs (Intel Xeon)"}]}}